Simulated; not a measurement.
{"formula": "TiN", "space_group": "Fm-3m", "property": "sound and Debye temperature", "units": {"Debye temperature": "K"}, "notes": ["The starting structure is a measured one from the Crystallography Open Database, with 2 atoms in the primitive cell.", "Each ground state has the lowest of a few collinear magnetic orders, which needn't be the real crystal's.", "A method without structure_from relaxed the crystal itself. Its time sums all of its runs on this crystal, with any search of magnetic orders. A method with structure_from starts from that ground state, whose runs its time leaves out, and so does one with relaxed_again_from, which then relaxes the crystal by its own method. Runs on elements and free atoms, which many crystals share, are mostly left out too. Machines differ, so like runs' times can differ severalfold. K-points are counted before symmetry."], "notes_on_several_methods": [{"methods": ["B3LYP, from the polycrystal's moduli", "PBE0, from the polycrystal's moduli", "r²SCAN0, from the polycrystal's moduli", "r²SCANh, from the polycrystal's moduli"], "note": "With unscreened exchange a metal's shear constants may be further off."}], "caution": "Some of these results are doubtful; see the notes after them.", "measured": [{"quantity": "Debye temperature", "value": 924, "conditions": "from elastic constants by acoustic microscopy, on a single-crystal film", "source": "assessed by Kozma, Royal Society Open Science, 2024"}], "calculated": {"the local density approximation": [{"method": "LDA, from the elastic constants", "program": "our DFT code", "structure_from": "LDA", "calculation": "Christoffel's equation for sound", "values": {"Debye temperature": 966}, "minus_measured": {"Debye temperature": 42}, "vCPU_hours": 0.031, "longest_run": "Our DFT code, LDA relaxation in a fixed cell for the elastic constants (2 atoms, 28×28×28 k-mesh, 1 step): 4 s on 16 vCPUs (Intel Xeon)"}], "GGAs": [{"method": "AM05, from the elastic constants", "program": "VASP 6.6.1", "structure_from": "AM05", "calculation": "Christoffel's equation for sound", "values": {"Debye temperature": 946}, "minus_measured": {"Debye temperature": 22}}, {"method": "BLYP, from the elastic constants", "program": "our DFT code", "structure_from": "BLYP", "calculation": "Christoffel's equation for sound", "values": {"Debye temperature": 885}, "minus_measured": {"Debye temperature": -39}, "vCPU_hours": 0.036, "longest_run": "Our DFT code, BLYP relaxation in a fixed cell for the elastic constants (2 atoms, 27×27×27 k-mesh, 1 step): 5 s on 16 vCPUs (Intel Xeon)"}, {"method": "PBE, from the elastic constants", "program": "our DFT code", "structure_from": "PBE", "calculation": "Christoffel's equation for sound", "values": {"Debye temperature": 915}, "minus_measured": {"Debye temperature": -9}, "vCPU_hours": 0.036, "longest_run": "Our DFT code, PBE relaxation in a fixed cell for the elastic constants (2 atoms, 27×27×27 k-mesh, 1 step): 4 s on 16 vCPUs (Intel Xeon)"}, {"method": "PBEsol, from the elastic constants", "program": "our DFT code", "structure_from": "PBEsol", "calculation": "Christoffel's equation for sound", "values": {"Debye temperature": 945}, "minus_measured": {"Debye temperature": 21}, "vCPU_hours": 0.027, "longest_run": "Our DFT code, PBEsol relaxation in a fixed cell for the elastic constants (2 atoms, 27×27×27 k-mesh, 1 step): 3 s on 16 vCPUs (AMD EPYC)"}, {"method": "revPBE, from the elastic constants", "program": "our DFT code", "structure_from": "revPBE", "calculation": "Christoffel's equation for sound", "values": {"Debye temperature": 901}, "minus_measured": {"Debye temperature": -23}, "vCPU_hours": 0.027, "longest_run": "Our DFT code, revPBE relaxation in a fixed cell for the elastic constants (2 atoms, 27×27×27 k-mesh, 1 step): 3 s on 16 vCPUs (Intel Xeon)"}, {"method": "RPBE, from the elastic constants", "program": "our DFT code", "structure_from": "RPBE", "calculation": "Christoffel's equation for sound", "values": {"Debye temperature": 896}, "minus_measured": {"Debye temperature": -28}, "vCPU_hours": 0.053, "longest_run": "Our DFT code, RPBE relaxation in a fixed cell for the elastic constants (2 atoms, 27×27×27 k-mesh, 1 step): 9 s on 16 vCPUs (Intel Xeon)"}], "GGAs with dispersion forces": [{"method": "BEEF-vdW, from the elastic constants", "program": "VASP 6.6.1", "structure_from": "BEEF-vdW", "calculation": "Christoffel's equation for sound", "values": {"Debye temperature": 908}, "minus_measured": {"Debye temperature": -16}}, {"method": "optB86b-vdW, from the elastic constants", "program": "VASP 6.6.1", "structure_from": "optB86b-vdW", "calculation": "Christoffel's equation for sound", "values": {"Debye temperature": 933}, "minus_measured": {"Debye temperature": 9}}, {"method": "optB88-vdW, from the elastic constants", "program": "VASP 6.6.1", "structure_from": "optB88-vdW", "calculation": "Christoffel's equation for sound", "values": {"Debye temperature": 922}, "minus_measured": {"Debye temperature": -2}}, {"method": "PBE+D3, from the elastic constants", "program": "our DFT code", "structure_from": "PBE+D3", "calculation": "Christoffel's equation for sound", "values": {"Debye temperature": 943}, "minus_measured": {"Debye temperature": 19}, "vCPU_hours": 0.058, "longest_run": "Our DFT code, PBE+D3 relaxation in a fixed cell for the elastic constants (2 atoms, 27×27×27 k-mesh, 1 step): 9 s on 16 vCPUs (Intel Xeon)"}, {"method": "rev-vdW-DF2, from the elastic constants", "program": "VASP 6.6.1", "structure_from": "rev-vdW-DF2", "calculation": "Christoffel's equation for sound", "values": {"Debye temperature": 932}, "minus_measured": {"Debye temperature": 8}}, {"method": "revPBE+D3, from the elastic constants", "program": "our DFT code", "structure_from": "revPBE+D3", "calculation": "Christoffel's equation for sound", "values": {"Debye temperature": 956}, "minus_measured": {"Debye temperature": 32}, "vCPU_hours": 0.04, "longest_run": "Our DFT code, revPBE+D3 relaxation in a fixed cell for the elastic constants (2 atoms, 28×28×28 k-mesh, 1 step): 5 s on 16 vCPUs (Intel Xeon)"}, {"method": "rVV10, from the elastic constants", "program": "VASP 6.6.1", "structure_from": "rVV10", "calculation": "Christoffel's equation for sound", "values": {"Debye temperature": 900}, "minus_measured": {"Debye temperature": -24}}, {"method": "vdW-DF-cx, from the elastic constants", "program": "VASP 6.6.1", "structure_from": "vdW-DF-cx", "calculation": "Christoffel's equation for sound", "values": {"Debye temperature": 941}, "minus_measured": {"Debye temperature": 17}}, {"method": "vdW-DF2, from the elastic constants", "program": "VASP 6.6.1", "structure_from": "vdW-DF2", "calculation": "Christoffel's equation for sound", "values": {"Debye temperature": 868}, "minus_measured": {"Debye temperature": -56}}, {"method": "vdW-DF3-opt2, from the elastic constants", "program": "VASP 6.6.1", "structure_from": "vdW-DF3-opt2", "calculation": "Christoffel's equation for sound", "values": {"Debye temperature": 935}, "minus_measured": {"Debye temperature": 11}}], "meta-GGAs": [{"method": "LAK, from the elastic constants", "program": "VASP 6.6.1", "structure_from": "LAK", "calculation": "Christoffel's equation for sound", "values": {"Debye temperature": 938}, "minus_measured": {"Debye temperature": 14}}, {"method": "MS2, from the elastic constants", "program": "VASP 6.6.1", "structure_from": "MS2", "calculation": "Christoffel's equation for sound", "values": {"Debye temperature": 946}, "minus_measured": {"Debye temperature": 22}}, {"method": "OFR2, from the elastic constants", "program": "VASP 6.6.1", "structure_from": "OFR2", "calculation": "Christoffel's equation for sound", "values": {"Debye temperature": 942}, "minus_measured": {"Debye temperature": 18}}, {"method": "revTPSS, from the elastic constants", "program": "VASP 6.6.1", "structure_from": "revTPSS", "calculation": "Christoffel's equation for sound", "values": {"Debye temperature": 935}, "minus_measured": {"Debye temperature": 11}}, {"method": "r²SCAN+D3, from the elastic constants", "program": "our DFT code", "structure_from": "r²SCAN+D3", "calculation": "Christoffel's equation for sound", "values": {"Debye temperature": 963}, "minus_measured": {"Debye temperature": 39}, "vCPU_hours": 0.16, "longest_run": "Our DFT code, r²SCAN+D3 relaxation in a fixed cell for the elastic constants (2 atoms, 27×27×27 k-mesh, 1 step): 23 s on 16 vCPUs (Intel Xeon)"}, {"method": "r²SCAN+D4, from the elastic constants", "program": "our DFT code", "structure_from": "r²SCAN+D4", "calculation": "Christoffel's equation for sound", "values": {"Debye temperature": 960}, "minus_measured": {"Debye temperature": 36}, "vCPU_hours": 0.072, "longest_run": "Our DFT code, r²SCAN+D4 relaxation in a fixed cell for the elastic constants (2 atoms, 27×27×27 k-mesh, 1 step): 8 s on 4 vCPUs (Intel Xeon)"}, {"method": "r²SCAN+rVV10, from the elastic constants", "program": "our DFT code", "structure_from": "r²SCAN+rVV10", "calculation": "Christoffel's equation for sound", "values": {"Debye temperature": 956}, "minus_measured": {"Debye temperature": 32}, "vCPU_hours": 0.067, "longest_run": "Our DFT code, r²SCAN+rVV10 relaxation in a fixed cell for the elastic constants (2 atoms, 27×27×27 k-mesh, 1 step): 10 s on 16 vCPUs (Intel Xeon)"}, {"method": "r²SCAN, from the elastic constants", "program": "our DFT code", "structure_from": "r²SCAN", "calculation": "Christoffel's equation for sound", "values": {"Debye temperature": 949}, "minus_measured": {"Debye temperature": 25}, "vCPU_hours": 0.12, "longest_run": "Our DFT code, r²SCAN relaxation in a fixed cell for the elastic constants (2 atoms, 27×27×27 k-mesh, 1 step): 20 s on 16 vCPUs (Intel Xeon)"}, {"method": "r²SCAN, from the elastic constants", "program": "VASP 6.6.1", "structure_from": "r²SCAN", "calculation": "Christoffel's equation for sound", "values": {"Debye temperature": 949}, "minus_measured": {"Debye temperature": 25}}, {"method": "SCAN, from the elastic constants", "program": "VASP 6.6.1", "structure_from": "SCAN", "calculation": "Christoffel's equation for sound", "values": {"Debye temperature": 952}, "minus_measured": {"Debye temperature": 28}}], "hybrid functionals": [{"method": "B3LYP, from the polycrystal's moduli", "program": "our DFT code", "structure_from": "B3LYP", "calculation": "small strains in a hybrid", "notes": ["Our DFT code strained the relaxed crystal in B3LYP. Its stresses are corrected for a coarse k-mesh by runs of r²SCAN."], "caution": "Some of these results are doubtful; see the notes after them.", "values": {"Debye temperature": 933}, "minus_measured": {"Debye temperature": 9}, "vCPU_hours": 2.3, "longest_run": "Our DFT code, B3LYP single point for the elastic constants (2 atoms, 15×15×15 k-mesh): 4.4 min on 16 vCPUs (Intel Xeon)", "notes_on_the_results": {"notes": ["With 3,375 k-points on the coarse mesh in place of 2,197, the bulk and shear moduli are 292 and 194 GPa, and single strains' stiffnesses move by up to 5%."]}}, {"method": "HSE06+D3, from the polycrystal's moduli", "program": "our DFT code", "structure_from": "HSE06+D3", "calculation": "small strains in HSE06", "notes": ["Our DFT code strained the relaxed crystal in HSE06+D3. Its stresses are corrected for a coarse k-mesh by runs of r²SCAN+rVV10."], "caution": "Some of these results are doubtful; see the notes after them.", "values": {"Debye temperature": 1005}, "minus_measured": {"Debye temperature": 81}, "vCPU_hours": 1.4, "longest_run": "Our DFT code, HSE06+D3 single point for the elastic constants (2 atoms, 15×15×15 k-mesh): 1.8 min on 16 vCPUs (Intel Xeon)", "notes_on_the_results": {"notes": ["With 3,375 k-points on the coarse mesh in place of 2,197, the bulk and shear moduli are 338 and 230 GPa, and single strains' stiffnesses move by up to 2%."]}}, {"method": "HSE06, from the polycrystal's moduli", "program": "our DFT code", "structure_from": "HSE06", "calculation": "small strains in HSE06", "notes": ["Our DFT code strained the relaxed crystal in HSE06. Its stresses are corrected for a coarse k-mesh by runs of r²SCAN."], "caution": "Some of these results are doubtful; see the notes after them.", "values": {"Debye temperature": 967}, "minus_measured": {"Debye temperature": 43}, "vCPU_hours": 1.3, "longest_run": "Our DFT code, HSE06 single point for the elastic constants (2 atoms, 15×15×15 k-mesh): 89 s on 16 vCPUs (AMD EPYC)", "notes_on_the_results": {"notes": ["With 3,375 k-points on the coarse mesh in place of 2,197, the bulk and shear moduli are 314 and 211 GPa, and single strains' stiffnesses move by up to 2%."]}}, {"method": "HSEsol, from the polycrystal's moduli", "program": "our DFT code", "structure_from": "HSEsol", "calculation": "small strains in a hybrid", "notes": ["Our DFT code strained the relaxed crystal in HSEsol. Its stresses are corrected for a coarse k-mesh by runs of r²SCAN."], "caution": "Some of these results are doubtful; see the notes after them.", "values": {"Debye temperature": 988}, "minus_measured": {"Debye temperature": 64}, "vCPU_hours": 3.0, "longest_run": "Our DFT code, HSEsol single point for the elastic constants (2 atoms, 15×15×15 k-mesh): 4.5 min on 16 vCPUs (Intel Xeon)", "notes_on_the_results": {"notes": ["With 3,375 k-points on the coarse mesh in place of 2,197, the bulk and shear moduli are 331 and 221 GPa, and single strains' stiffnesses move by up to 2%."]}}, {"method": "PBE0, from the polycrystal's moduli", "program": "our DFT code", "structure_from": "PBE0", "calculation": "small strains in a hybrid", "magnetic_order_of_its_ground_state": "ferromagnetic, too faint to trust", "notes": ["Our DFT code strained the relaxed crystal in PBE0. Its largest moment is 0.05 μB. Its stresses are corrected for a coarse k-mesh by runs of r²SCAN."], "caution": "Some of these results are doubtful; see the notes after them.", "values": {"Debye temperature": 962}, "minus_measured": {"Debye temperature": 38}, "vCPU_hours": 5.4, "longest_run": "Our DFT code, PBE0 single point for the elastic constants (2 atoms, 15×15×15 k-mesh): 5.0 min on 16 vCPUs (Intel Xeon)", "notes_on_the_results": {"notes": ["With 3,375 k-points on the coarse mesh in place of 2,197, the bulk and shear moduli are 316 and 211 GPa, and single strains' stiffnesses move by up to 8%."]}}, {"method": "r²SCAN0, from the polycrystal's moduli", "program": "our DFT code", "structure_from": "r²SCAN0", "calculation": "small strains in a hybrid", "magnetic_order_of_its_ground_state": "antiferromagnetic, too faint to trust", "qualified_as": {"Debye temperature": "perhaps far from converged in the k-mesh"}, "notes": ["A hybrid's shear constants of a metal may be far from converged on this k-mesh, and any instability may be the mesh's. In one test in PBE0, C₁₁ − C₁₂ ran from −29 to +86 GPa over five meshes."], "caution": "Some of these results are doubtful; see the notes after them.", "values": {"Debye temperature": 982}, "vCPU_hours": 47, "longest_run": "Our DFT code, r²SCAN0 relaxation in a fixed cell for the elastic constants (4 atoms, 648 k-points, spin-polarised, 1 step): 14 min on 16 vCPUs (Intel Xeon)", "notes_on_the_results": {"notes": ["Our DFT code strained the relaxed crystal in r²SCAN0. Its largest moment is 0.14 μB. Its stresses are corrected for a coarse k-mesh by runs of r²SCAN."]}}, {"method": "r²SCANh, from the polycrystal's moduli", "program": "our DFT code", "structure_from": "r²SCANh", "calculation": "small strains in a hybrid", "notes": ["Our DFT code strained the relaxed crystal in r²SCANh. Its stresses are corrected for a coarse k-mesh by runs of r²SCAN."], "caution": "Some of these results are doubtful; see the notes after them.", "values": {"Debye temperature": 966}, "minus_measured": {"Debye temperature": 42}, "vCPU_hours": 3.6, "longest_run": "Our DFT code, r²SCANh single point for the elastic constants (2 atoms, 15×15×15 k-mesh): 4.4 min on 16 vCPUs (Intel Xeon)", "notes_on_the_results": {"notes": ["With 3,375 k-points on the coarse mesh in place of 2,197, the bulk and shear moduli are 309 and 209 GPa, and single strains' stiffnesses move by up to 2%."]}}]}, "notes_on_the_results": {"notes_on_several_methods": [{"methods": ["B3LYP, from the polycrystal's moduli", "HSE06+D3, from the polycrystal's moduli", "HSE06, from the polycrystal's moduli", "HSEsol, from the polycrystal's moduli", "PBE0, from the polycrystal's moduli", "r²SCAN0, from the polycrystal's moduli", "r²SCANh, from the polycrystal's moduli"], "note": "r²SCAN has next to no gap there, so that correction is rough."}]}}